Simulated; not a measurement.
{"formula": "LiCl", "space_group": "Fm-3m", "property": "formation and cohesive energy", "units": {"formation energy": "eV per atom", "cohesive energy": "eV per atom"}, "notes": ["A measured enthalpy of formation is usually for about 298 K, and from the elements in their standard states. It includes zero-point motion and the heat that the compound and its elements take up from 0 K, which a calculated formation energy leaves out.", "A measured cohesive energy includes spin–orbit coupling, which usually lowers it, and which matters only with heavier elements. Zero-point motion, which a calculated one leaves out, lowers it too, unless that has been taken out.", "The measured volume is a single paper's, mostly at room temperature, and other papers' can differ from it by 1 or 2%.", "The starting structure is a measured one from the Crystallography Open Database, with 2 atoms in the primitive cell.", "A method without structure_from relaxed the crystal itself. Its time sums all of its runs on this crystal, with any search of magnetic orders. A method with structure_from starts from that ground state, whose runs its time leaves out, and so does one with relaxed_again_from, which then relaxes the crystal by its own method. Runs on elements and free atoms, which many crystals share, are mostly left out too. Machines differ, so like runs' times can differ severalfold. K-points are counted before symmetry."], "measured": [{"quantity": "enthalpy of formation", "value": -2.116, "conditions": "at 298 K, taken here to be of the form with space group Fm-3m", "source": "quoted by Ocádiz Flores et al., Thermo, 2022"}, {"quantity": "cohesive energy", "value": 3.59, "conditions": "with the zero-point energy taken out", "source": "quoted by Jana and Śmiga, arXiv:2611.38481, 2026"}], "calculated": {"learned potentials": [{"method": "MACE-MPA-0 (a learned potential that was trained on PBE), at its own relaxed structure and not DFT's", "program": "UPET 0.3.1; MACE 0.3.16; ASE 3.30", "values": {"formation energy": -1.809}, "minus_measured": {"formation energy": 0.307}, "vCPU_hours": 0.16, "longest_run": "The learned potentials MACE-MPA-0, PET-MAD, PET-OMat and PET-OMATPES, relaxation in each (4 atoms): 31 s on 4 vCPUs (AMD EPYC)", "time_is_shared_with": ["PET-MAD", "PET-OMATPES", "PET-OMat"]}, {"method": "PET-MAD (a learned potential that was trained on r²SCAN), at its own relaxed structure and not DFT's", "program": "UPET 0.3.1; MACE 0.3.16; ASE 3.30", "values": {"formation energy": -2.078}, "minus_measured": {"formation energy": 0.038}, "vCPU_hours": 0.16, "longest_run": "The learned potentials MACE-MPA-0, PET-MAD, PET-OMat and PET-OMATPES, relaxation in each (4 atoms): 31 s on 4 vCPUs (AMD EPYC)", "time_is_shared_with": ["PET-OMATPES", "PET-OMat", "MACE-MPA-0"]}, {"method": "PET-OMat (a learned potential that was trained on PBE), at its own relaxed structure and not DFT's", "program": "UPET 0.3.1; MACE 0.3.16; ASE 3.30", "values": {"formation energy": -1.82}, "minus_measured": {"formation energy": 0.296}, "vCPU_hours": 0.16, "longest_run": "The learned potentials MACE-MPA-0, PET-MAD, PET-OMat and PET-OMATPES, relaxation in each (4 atoms): 31 s on 4 vCPUs (AMD EPYC)", "time_is_shared_with": ["PET-MAD", "PET-OMATPES", "MACE-MPA-0"]}, {"method": "PET-OMATPES (a learned potential that was trained on r²SCAN), at its own relaxed structure and not DFT's", "program": "UPET 0.3.1; MACE 0.3.16; ASE 3.30", "values": {"formation energy": -2.079}, "minus_measured": {"formation energy": 0.037}, "vCPU_hours": 0.16, "longest_run": "The learned potentials MACE-MPA-0, PET-MAD, PET-OMat and PET-OMATPES, relaxation in each (4 atoms): 31 s on 4 vCPUs (AMD EPYC)", "time_is_shared_with": ["PET-MAD", "PET-OMat", "MACE-MPA-0"]}], "the local density approximation": [{"method": "LDA", "program": "our DFT code", "notes": ["Its PAW files were made for PBE, and in tests two programs' LDA formation energies typically differed by 0.01 eV per atom, and by 0.02 in oxides."], "values": {"formation energy": -2.036}, "minus_measured": {"formation energy": 0.08}, "volume_above_measured_percent": -10.1, "vCPU_hours": 0.012, "longest_run": "Our DFT code, LDA relaxation (2 atoms, 7×7×7 k-mesh, 5 steps): 4 s on 4 vCPUs (Intel Xeon)"}], "GGAs": [{"method": "BLYP", "program": "our DFT code", "values": {"formation energy": -1.929}, "minus_measured": {"formation energy": 0.187}, "volume_above_measured_percent": 5.2, "vCPU_hours": 0.014, "longest_run": "Our DFT code, BLYP relaxation (2 atoms, 7×7×7 k-mesh, 5 steps): 5 s on 4 vCPUs (Intel Xeon)"}, {"method": "PBE", "program": "VASP 6.6.1", "values": {"formation energy": -1.844}, "minus_measured": {"formation energy": 0.272}, "volume_above_measured_percent": 0.6}, {"method": "PBE", "program": "our DFT code", "values": {"formation energy": -1.851}, "minus_measured": {"formation energy": 0.265}, "volume_above_measured_percent": 0.4, "vCPU_hours": 0.0056, "longest_run": "Our DFT code, PBE single point (2 atoms, 7×7×7 k-mesh, spin-polarised): 1 s on 4 vCPUs (Intel Xeon)"}, {"method": "PBEsol", "program": "our DFT code", "values": {"formation energy": -1.886}, "minus_measured": {"formation energy": 0.23}, "volume_above_measured_percent": -4.6, "vCPU_hours": 0.019, "longest_run": "Our DFT code, PBEsol relaxation (2 atoms, 7×7×7 k-mesh, 4 steps): 5 s on 4 vCPUs (Intel Xeon)"}, {"method": "PBEsol", "program": "VASP 6.6.1", "values": {"formation energy": -1.879}, "minus_measured": {"formation energy": 0.237}, "volume_above_measured_percent": -4.5}, {"method": "revPBE", "program": "our DFT code", "values": {"formation energy": -1.763}, "minus_measured": {"formation energy": 0.353}, "volume_above_measured_percent": 6.1, "vCPU_hours": 0.013, "longest_run": "Our DFT code, revPBE relaxation (2 atoms, 7×7×7 k-mesh, 5 steps): 5 s on 4 vCPUs (Intel Xeon)"}, {"method": "RPBE", "program": "our DFT code", "values": {"formation energy": -1.764}, "minus_measured": {"formation energy": 0.352}, "volume_above_measured_percent": 6.9, "vCPU_hours": 0.018, "longest_run": "Our DFT code, RPBE relaxation (2 atoms, 7×7×7 k-mesh, 5 steps): 8 s on 4 vCPUs (Intel Xeon)"}], "GGAs with dispersion forces": [{"method": "BEEF-vdW", "program": "VASP 6.6.1", "values": {"formation energy": -1.955}, "minus_measured": {"formation energy": 0.161}, "volume_above_measured_percent": 0.3}, {"method": "optB86b-vdW", "program": "VASP 6.6.1", "values": {"formation energy": -2.027}, "minus_measured": {"formation energy": 0.089}, "volume_above_measured_percent": -2.7}, {"method": "optB88-vdW", "program": "VASP 6.6.1", "values": {"formation energy": -2.087}, "minus_measured": {"formation energy": 0.029}, "volume_above_measured_percent": -2.2}, {"method": "PBE+D3", "program": "our DFT code", "values": {"formation energy": -1.986}, "minus_measured": {"formation energy": 0.13}, "volume_above_measured_percent": -6.1, "vCPU_hours": 0.0078, "longest_run": "Our DFT code, PBE+D3 relaxation (2 atoms, 7×7×7 k-mesh, 5 steps): 2 s on 4 vCPUs (Intel Xeon)"}, {"method": "rev-vdW-DF2", "program": "VASP 6.6.1", "values": {"formation energy": -2.002}, "minus_measured": {"formation energy": 0.114}, "volume_above_measured_percent": -2.5}, {"method": "revPBE+D3", "program": "our DFT code", "values": {"formation energy": -2.021}, "minus_measured": {"formation energy": 0.095}, "volume_above_measured_percent": -7.7, "vCPU_hours": 0.014, "longest_run": "Our DFT code, revPBE+D3 relaxation (2 atoms, 7×7×7 k-mesh, 5 steps): 4 s on 4 vCPUs (Intel Xeon)"}, {"method": "rVV10", "program": "VASP 6.6.1", "values": {"formation energy": -2.037}, "minus_measured": {"formation energy": 0.079}, "volume_above_measured_percent": -2.0}, {"method": "vdW-DF-cx", "program": "VASP 6.6.1", "values": {"formation energy": -1.98}, "minus_measured": {"formation energy": 0.136}, "volume_above_measured_percent": -2.4}, {"method": "vdW-DF2", "program": "VASP 6.6.1", "values": {"formation energy": -2.133}, "minus_measured": {"formation energy": -0.017}, "volume_above_measured_percent": 3.3}, {"method": "vdW-DF3-opt2", "program": "VASP 6.6.1", "values": {"formation energy": -2.023}, "minus_measured": {"formation energy": 0.093}, "volume_above_measured_percent": -3.8}, {"method": "BEEF-vdW, with its ensemble's spread", "program": "VASP 6.6.1", "relaxed_again_from": "r²SCAN", "uncertainty_of_the_calculation": {"formation energy": 0.19}, "values": {"formation energy": -1.955}, "minus_measured": {"formation energy": 0.161}}], "meta-GGAs": [{"method": "LAK", "program": "VASP 6.6.1", "values": {"formation energy": -2.145}, "minus_measured": {"formation energy": -0.029}, "volume_above_measured_percent": -0.2}, {"method": "MS2", "program": "VASP 6.6.1", "values": {"formation energy": -1.946}, "minus_measured": {"formation energy": 0.17}, "volume_above_measured_percent": -3.3}, {"method": "r²SCAN", "program": "our DFT code", "values": {"formation energy": -2.071, "cohesive energy": 3.51}, "minus_measured": {"formation energy": 0.045, "cohesive energy": -0.08}, "volume_above_measured_percent": -1.8, "vCPU_hours": 0.021, "longest_run": "Our DFT code, r²SCAN single point with band energies (2 atoms, 7×7×7 k-mesh, bands at 72 k-points): 6 s on 4 vCPUs (Intel Xeon)"}, {"method": "r²SCAN", "program": "VASP 6.6.1", "values": {"formation energy": -2.071, "cohesive energy": 3.5}, "minus_measured": {"formation energy": 0.045, "cohesive energy": -0.09}, "volume_above_measured_percent": -1.5}, {"method": "r²SCAN", "program": "ABINIT 10.8.3", "values": {"formation energy": -2.071}, "minus_measured": {"formation energy": 0.045}, "volume_above_measured_percent": -1.5}, {"method": "r²SCAN+D3", "program": "our DFT code", "values": {"formation energy": -2.138}, "minus_measured": {"formation energy": -0.022}, "volume_above_measured_percent": -4.7, "vCPU_hours": 0.02, "longest_run": "Our DFT code, r²SCAN+D3 relaxation (2 atoms, 7×7×7 k-mesh, 4 steps): 7 s on 4 vCPUs (Intel Xeon)"}, {"method": "r²SCAN+D4", "program": "our DFT code", "values": {"formation energy": -2.114}, "minus_measured": {"formation energy": 0.002}, "volume_above_measured_percent": -3.0, "vCPU_hours": 0.017, "longest_run": "Our DFT code, r²SCAN+D4 relaxation (2 atoms, 7×7×7 k-mesh, 4 steps): 7 s on 4 vCPUs (Intel Xeon)"}, {"method": "r²SCAN+rVV10", "program": "our DFT code", "values": {"formation energy": -2.126, "cohesive energy": 3.59}, "minus_measured": {"formation energy": -0.01, "cohesive energy": 0.0}, "volume_above_measured_percent": -3.6, "vCPU_hours": 0.03, "longest_run": "Our DFT code, r²SCAN+rVV10 single point (2 atoms, 7×7×7 k-mesh, spin-polarised): 8 s on 4 vCPUs (Intel Xeon)"}, {"method": "SCAN", "program": "VASP 6.6.1", "values": {"formation energy": -2.102}, "minus_measured": {"formation energy": 0.014}, "volume_above_measured_percent": -2.3}], "hybrid functionals": [{"method": "B3LYP", "program": "our DFT code", "values": {"formation energy": -2.033}, "minus_measured": {"formation energy": 0.083}, "volume_above_measured_percent": 2.0, "vCPU_hours": 0.24, "longest_run": "Our DFT code, B3LYP relaxation (2 atoms, 5×5×5 k-mesh, 4 steps): 40 s on 16 vCPUs (Intel Xeon)"}, {"method": "HSE06", "program": "our DFT code", "values": {"formation energy": -1.945}, "minus_measured": {"formation energy": 0.171}, "volume_above_measured_percent": -1.8, "vCPU_hours": 0.19, "longest_run": "Our DFT code, HSE06 single point with band energies (2 atoms, 5×5×5 k-mesh, bands at 2 k-points): 22 s on 16 vCPUs (Intel Xeon)"}, {"method": "HSE06", "program": "VASP 6.6.1", "values": {"formation energy": -1.936}, "minus_measured": {"formation energy": 0.18}, "volume_above_measured_percent": -1.4}, {"method": "HSE06+D3", "program": "our DFT code", "values": {"formation energy": -2.091}, "minus_measured": {"formation energy": 0.025}, "volume_above_measured_percent": -8.3, "vCPU_hours": 0.23, "longest_run": "Our DFT code, HSE06 single point with band energies (2 atoms, 6×6×6 k-mesh, bands at 1 k-point): 29 s on 16 vCPUs (Intel Xeon)"}, {"method": "HSEsol", "program": "our DFT code", "values": {"formation energy": -1.983}, "minus_measured": {"formation energy": 0.133}, "volume_above_measured_percent": -5.2, "vCPU_hours": 0.11, "longest_run": "Our DFT code, HSEsol relaxation (2 atoms, 5×5×5 k-mesh, 4 steps): 17 s on 16 vCPUs (Intel Xeon)"}, {"method": "PBE0", "program": "our DFT code", "values": {"formation energy": -1.955}, "minus_measured": {"formation energy": 0.161}, "volume_above_measured_percent": -1.8, "vCPU_hours": 0.23, "longest_run": "Our DFT code, PBE0 relaxation (2 atoms, 5×5×5 k-mesh, 2 steps): 29 s on 16 vCPUs (Intel Xeon)"}, {"method": "r²SCAN0", "program": "our DFT code", "values": {"formation energy": -2.111}, "minus_measured": {"formation energy": 0.005}, "volume_above_measured_percent": -2.9, "vCPU_hours": 0.17, "longest_run": "Our DFT code, r²SCAN0 single point with band energies (2 atoms, 5×5×5 k-mesh, bands at 2 k-points): 17 s on 16 vCPUs (Intel Xeon)"}, {"method": "r²SCANh", "program": "our DFT code", "values": {"formation energy": -2.088}, "minus_measured": {"formation energy": 0.028}, "volume_above_measured_percent": -2.1, "vCPU_hours": 0.13, "longest_run": "Our DFT code, r²SCANh relaxation (2 atoms, 5×5×5 k-mesh, 3 steps): 20 s on 16 vCPUs (Intel Xeon)"}], "the RPA": [{"method": "RPA", "program": "VASP 6.6.1", "structure_from": "r²SCAN", "uncertainty_of_the_calculation": {"formation energy": 0.03, "cohesive energy": 0.05}, "notes": ["The RPA's orbitals, r²SCAN's and not PBEsol's, were chosen here partly because they matched measured energies and volumes slightly better, in tests that may have included this crystal."], "values": {"formation energy": -2.1, "cohesive energy": 3.39}, "minus_measured": {"formation energy": 0.02, "cohesive energy": -0.2}}], "quantum Monte Carlo and coupled clusters": [{"method": "AFQMC", "program": "Our DFT code; VASP 6.6.1", "structure_from": "r²SCAN", "uncertainty_of_the_calculation": {"cohesive energy": 0.06}, "notes": ["Our DFT code calculated the energy by auxiliary-field quantum Monte Carlo (AFQMC) for the structure that r²SCAN relaxed, in a supercell of 8 atoms at one k-point, with a basis made from PBEsol's orbitals. VASP carried it to the infinite crystal by the random-phase approximation (RPA) on Hartree–Fock orbitals."], "values": {"cohesive energy": 3.63}, "minus_measured": {"cohesive energy": 0.04}}, {"method": "diffusion Monte Carlo", "program": "QMCPACK 4.4.0; Quantum ESPRESSO 7.5", "structure_from": "r²SCAN", "uncertainty_of_the_calculation": {"cohesive energy": 0.07}, "values": {"cohesive energy": 3.58}, "minus_measured": {"cohesive energy": -0.01}}]}, "without_a_value": [{"methods": ["AM05 in VASP"], "why": "It ran, and gave no value of this that we count. Its report says: Elemental Cl couldn't be calculated in AM05, so there is no formation energy."}, {"methods": ["revTPSS in VASP"], "why": "Our set-up doesn't run it."}, {"methods": ["r²SCAN-L in VASP"], "why": "Our set-up doesn't run it."}, {"methods": ["OFR2 in VASP"], "why": "Our set-up doesn't run it."}]}